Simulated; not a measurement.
{"formula": "Ag2Mo2O7", "space_group": "P-1", "property": "cell", "units": {"volume": "Å³ per atom", "a": "Å", "b": "Å", "c": "Å", "α": "degrees", "β": "degrees", "γ": "degrees"}, "notes": ["The measured volume is a single paper's, mostly at room temperature, and other papers' can differ from it by 1 or 2%.", "A calculated cell leaves out zero-point and thermal expansion, unless its method names them.", "The starting structure is a measured one from the Crystallography Open Database, with 22 atoms in the primitive cell.", "The ground states with a U are in PBE+U (U = 4.38 eV on Mo).", "The measured cell has been carried to the calculated one's setting, which needn't be its paper's.", "A method without structure_from relaxed the crystal itself. Its time sums all of its runs on this crystal, with any search of magnetic orders. A method with structure_from starts from that ground state, whose runs its time leaves out, and so does one with relaxed_again_from, which then relaxes the crystal by its own method. Runs on elements and free atoms, which many crystals share, are mostly left out too. Machines differ, so like runs' times can differ severalfold. K-points are counted before symmetry."], "caution": "Some of these results are doubtful; see the notes after them.", "measured": [{"quantity": "volume", "value": 13.36, "conditions": "at an unlisted temperature", "source": "Journal of the Chemical Society. Dalton Transactions, Inorganic Chemistry, page 1316, 1976; COD 4027813"}, {"quantity": "a", "value": 6.095, "conditions": "at an unlisted temperature", "source": "Journal of the Chemical Society. Dalton Transactions, Inorganic Chemistry, page 1316, 1976; COD 4027813"}, {"quantity": "b", "value": 7.501, "conditions": "at an unlisted temperature", "source": "Journal of the Chemical Society. Dalton Transactions, Inorganic Chemistry, page 1316, 1976; COD 4027813"}, {"quantity": "c", "value": 7.681, "conditions": "at an unlisted temperature", "source": "Journal of the Chemical Society. Dalton Transactions, Inorganic Chemistry, page 1316, 1976; COD 4027813"}, {"quantity": "α", "value": 110.4, "conditions": "at an unlisted temperature", "source": "Journal of the Chemical Society. Dalton Transactions, Inorganic Chemistry, page 1316, 1976; COD 4027813"}, {"quantity": "β", "value": 93.3, "conditions": "at an unlisted temperature", "source": "Journal of the Chemical Society. Dalton Transactions, Inorganic Chemistry, page 1316, 1976; COD 4027813"}, {"quantity": "γ", "value": 113.5, "conditions": "at an unlisted temperature", "source": "Journal of the Chemical Society. Dalton Transactions, Inorganic Chemistry, page 1316, 1976; COD 4027813"}], "calculated": {"the local density approximation": [{"method": "LDA", "program": "dft", "values": {"volume": 12.3, "a": 6.009, "b": 7.316, "c": 7.451, "α": 112.24, "β": 92.14, "γ": 113.68}, "minus_measured": {"volume": -1.06, "a": -0.086, "b": -0.185, "c": -0.23, "α": 1.84, "β": -1.16, "γ": 0.18}, "volume_above_measured_percent": -7.9, "vCPU_hours": 0.38, "longest_run": "LDA single point (22 atoms, 36 k-points, spin-polarised): 25 s on 4 vCPUs (AMD EPYC)"}], "GGAs": [{"method": "BLYP", "program": "dft", "caution": "Some of these results are doubtful; see the notes after them.", "values": {"volume": 15.81}, "minus_measured": {"volume": 2.45}, "volume_above_measured_percent": 18.3, "vCPU_hours": 0.48, "longest_run": "BLYP single point (22 atoms, 36 k-points, spin-polarised): 26 s on 4 vCPUs (AMD EPYC)"}, {"method": "PBE", "program": "dft", "caution": "Some of these results are doubtful; see the notes after them.", "values": {"volume": 14.55}, "minus_measured": {"volume": 1.19}, "volume_above_measured_percent": 8.9, "vCPU_hours": 0.59, "longest_run": "PBE single point with band energies (22 atoms, 36 k-points, bands at 77 k-points): 27 s on 16 vCPUs (Intel Xeon)"}, {"method": "PBEsol", "program": "dft", "values": {"volume": 13.01, "a": 6.043, "b": 7.51, "c": 7.572, "α": 112.09, "β": 92.03, "γ": 113.02}, "minus_measured": {"volume": -0.35, "a": -0.052, "b": 0.009, "c": -0.109, "α": 1.69, "β": -1.27, "γ": -0.48}, "volume_above_measured_percent": -2.6, "vCPU_hours": 0.35, "longest_run": "PBEsol single point (22 atoms, 36 k-points, spin-polarised): 24 s on 4 vCPUs (AMD EPYC)"}, {"method": "revPBE", "program": "dft", "caution": "Some of these results are doubtful; see the notes after them.", "values": {"volume": 28.59}, "minus_measured": {"volume": 15.23}, "volume_above_measured_percent": 114.0, "vCPU_hours": 1.9, "longest_run": "revPBE relaxation (22 atoms, 24 k-points, 29 steps): 4.3 min on 16 vCPUs (Intel Xeon)"}, {"method": "RPBE", "program": "dft", "caution": "Some of these results are doubtful; see the notes after them.", "values": {"volume": 24.99}, "minus_measured": {"volume": 11.63}, "volume_above_measured_percent": 87.1, "vCPU_hours": 0.99, "longest_run": "RPBE relaxation (22 atoms, 36 k-points, 37 steps): 80 s on 16 vCPUs (Intel Xeon)"}], "GGAs with dispersion forces": [{"method": "PBE+D3", "program": "dft", "values": {"volume": 13.45, "a": 6.081, "b": 7.631, "c": 7.646, "α": 111.71, "β": 91.91, "γ": 113.35}, "minus_measured": {"volume": 0.09, "a": -0.014, "b": 0.13, "c": -0.035, "α": 1.31, "β": -1.39, "γ": -0.15}, "volume_above_measured_percent": 0.7, "vCPU_hours": 0.34, "longest_run": "PBE+D3 single point (22 atoms, 36 k-points, spin-polarised): 27 s on 4 vCPUs (AMD EPYC)"}, {"method": "revPBE+D3", "program": "dft", "values": {"volume": 13.53, "a": 6.097, "b": 7.653, "c": 7.67, "α": 111.45, "β": 91.78, "γ": 113.89}, "minus_measured": {"volume": 0.17, "a": 0.002, "b": 0.152, "c": -0.011, "α": 1.05, "β": -1.52, "γ": 0.39}, "volume_above_measured_percent": 1.3, "vCPU_hours": 0.34, "longest_run": "revPBE+D3 single point (22 atoms, 36 k-points, spin-polarised): 26 s on 4 vCPUs (AMD EPYC)"}], "meta-GGAs": [{"method": "r²SCAN", "program": "dft", "values": {"volume": 13.29, "a": 6.07, "b": 7.523, "c": 7.672, "α": 111.51, "β": 92.5, "γ": 113.14}, "minus_measured": {"volume": -0.07, "a": -0.025, "b": 0.022, "c": -0.009, "α": 1.11, "β": -0.8, "γ": -0.36}, "volume_above_measured_percent": -0.5, "vCPU_hours": 0.54, "longest_run": "r²SCAN single point with band energies (22 atoms, 36 k-points, bands at 156 k-points): 41 s on 16 vCPUs (Intel Xeon)"}, {"method": "r²SCAN+D3", "program": "dft", "values": {"volume": 13.01, "a": 6.069, "b": 7.451, "c": 7.633, "α": 111.57, "β": 92.32, "γ": 113.83}, "minus_measured": {"volume": -0.35, "a": -0.026, "b": -0.05, "c": -0.048, "α": 1.17, "β": -0.98, "γ": 0.33}, "volume_above_measured_percent": -2.6, "vCPU_hours": 0.57, "longest_run": "r²SCAN+D3 single point (22 atoms, 150 k-points): 44 s on 16 vCPUs (Intel Xeon)"}, {"method": "r²SCAN+D4", "program": "dft", "values": {"volume": 13.02, "a": 6.071, "b": 7.441, "c": 7.644, "α": 111.59, "β": 92.2, "γ": 113.83}, "minus_measured": {"volume": -0.34, "a": -0.024, "b": -0.06, "c": -0.037, "α": 1.19, "β": -1.1, "γ": 0.33}, "volume_above_measured_percent": -2.5, "vCPU_hours": 0.62, "longest_run": "r²SCAN+D4 single point with band energies (22 atoms, 36 k-points, bands at 156 k-points): 58 s on 16 vCPUs (Intel Xeon)"}, {"method": "r²SCAN+rVV10", "program": "dft", "values": {"volume": 12.89, "a": 6.074, "b": 7.394, "c": 7.632, "α": 111.53, "β": 92.2, "γ": 114.18}, "minus_measured": {"volume": -0.47, "a": -0.021, "b": -0.107, "c": -0.049, "α": 1.13, "β": -1.1, "γ": 0.68}, "volume_above_measured_percent": -3.5, "vCPU_hours": 0.48, "longest_run": "r²SCAN+rVV10 relaxation (22 atoms, 24 k-points, 7 steps): 22 s on 16 vCPUs (Intel Xeon)"}], "functionals with a Hubbard U": [{"method": "PBE+U", "program": "dft", "caution": "Some of these results are doubtful; see the notes after them.", "values": {"volume": 14.6}, "minus_measured": {"volume": 1.24}, "volume_above_measured_percent": 9.3, "vCPU_hours": 0.55, "longest_run": "PBE+U single point (22 atoms, 36 k-points, spin-polarised): 28 s on 4 vCPUs (AMD EPYC)"}], "hybrid functionals": [{"method": "B3LYP", "program": "dft", "caution": "Some of these results are doubtful; see the notes after them.", "values": {"volume": 15.42}, "minus_measured": {"volume": 2.06}, "volume_above_measured_percent": 15.5, "vCPU_hours": 1.7, "longest_run": "B3LYP relaxation (22 atoms, 3×3×3 k-mesh, 13 steps): 3.5 min on 16 vCPUs (Intel Xeon)"}, {"method": "HSE06", "program": "dft", "caution": "Some of these results are doubtful; see the notes after them.", "values": {"volume": 14.35}, "minus_measured": {"volume": 0.99}, "volume_above_measured_percent": 7.4, "vCPU_hours": 2.0, "longest_run": "HSE06 relaxation (22 atoms, 3×3×3 k-mesh, 23 steps): 4.2 min on 16 vCPUs (AMD EPYC)"}, {"method": "HSE06+D3", "program": "dft", "values": {"volume": 13.17, "a": 6.025, "b": 7.528, "c": 7.637, "α": 110.98, "β": 92.78, "γ": 113.25}, "minus_measured": {"volume": -0.19, "a": -0.07, "b": 0.027, "c": -0.044, "α": 0.58, "β": -0.52, "γ": -0.25}, "volume_above_measured_percent": -1.4, "vCPU_hours": 1.1, "longest_run": "HSE06+D3 relaxation (22 atoms, 3×3×3 k-mesh, 9 steps): 82 s on 16 vCPUs (AMD EPYC)"}, {"method": "HSEsol", "program": "dft", "values": {"volume": 13.2, "a": 5.989, "b": 7.565, "c": 7.61, "α": 111.8, "β": 92.94, "γ": 111.67}, "minus_measured": {"volume": -0.16, "a": -0.106, "b": 0.064, "c": -0.071, "α": 1.4, "β": -0.36, "γ": -1.83}, "volume_above_measured_percent": -1.2, "vCPU_hours": 6.2, "longest_run": "HSEsol relaxation (22 atoms, 3×3×3 k-mesh, 12 steps): 19 min on 16 vCPUs (Intel Xeon)"}, {"method": "PBE0", "program": "dft", "caution": "Some of these results are doubtful; see the notes after them.", "values": {"volume": 14.27}, "minus_measured": {"volume": 0.91}, "volume_above_measured_percent": 6.8, "vCPU_hours": 3.1, "longest_run": "PBE0 relaxation (22 atoms, 3×3×3 k-mesh, 22 steps): 7.6 min on 16 vCPUs (Intel Xeon)"}, {"method": "r²SCAN0", "program": "dft", "values": {"volume": 13.34, "a": 6.031, "b": 7.559, "c": 7.682, "α": 111.08, "β": 92.9, "γ": 112.88}, "minus_measured": {"volume": -0.02, "a": -0.064, "b": 0.058, "c": 0.001, "α": 0.68, "β": -0.4, "γ": -0.62}, "volume_above_measured_percent": -0.1, "vCPU_hours": 1.6, "longest_run": "r²SCAN0 relaxation (22 atoms, 3×3×3 k-mesh, 9 steps): 3.5 min on 16 vCPUs (Intel Xeon)"}, {"method": "r²SCANh", "program": "dft", "values": {"volume": 13.32, "a": 6.052, "b": 7.535, "c": 7.683, "α": 111.3, "β": 92.69, "γ": 113}, "minus_measured": {"volume": -0.04, "a": -0.043, "b": 0.034, "c": 0.002, "α": 0.9, "β": -0.61, "γ": -0.5}, "volume_above_measured_percent": -0.3, "vCPU_hours": 1.3, "longest_run": "r²SCANh relaxation (22 atoms, 3×3×3 k-mesh, 8 steps): 1.9 min on 16 vCPUs (AMD EPYC)"}]}, "notes_on_the_results": {"notes_on_several_methods": [{"methods": ["BLYP", "PBE", "revPBE", "RPBE", "PBE+U", "B3LYP", "HSE06", "PBE0"], "note": "Its relaxation moved far from the starting structure, so its bonding may differ from the real crystal's."}]}}